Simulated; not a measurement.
{"formula": "BiNbO4", "space_group": "Pnna", "property": "permittivity and refractive index", "units": {}, "notes": ["A static permittivity can change greatly with temperature where a phonon is soft.", "The starting structure is a measured one from the Crystallography Open Database, with 24 atoms in the primitive cell.", "A method without structure_from relaxed the crystal itself. Its time sums all of its runs on this crystal, with any search of magnetic orders. A method with structure_from starts from that ground state, whose runs its time leaves out, and so does one with relaxed_again_from, which then relaxes the crystal by its own method. Runs on elements and free atoms, which many crystals share, are mostly left out too. Machines differ, so like runs' times can differ severalfold. K-points are counted before symmetry."], "measured": [{"quantity": "static permittivity", "value": 42, "conditions": "with 0.75 wt% of V₂O₅ added, by microwave dielectric measurement, on a polycrystal over 94% dense", "source": "Butee et al., Journal of Advanced Dielectrics, 2016"}], "calculated": {"GGAs": [{"method": "BLYP", "program": "our DFT code", "structure_from": "BLYP", "calculation": "the dielectric response", "values": {"static permittivity": 42.2}, "details": {"static permittivity": "a mean over directions, with 20.5 along a, 82.5 along b and 23.6 along c of the calculated Pnna cell"}, "minus_measured": {"static permittivity": 0.2}, "vCPU_hours": 0.66, "longest_run": "Our DFT code, BLYP DFPT Γ-point phonons with their ground state (24 atoms, 108 k-points): 2.0 min on 16 vCPUs (Intel Xeon)"}, {"method": "PBE", "program": "our DFT code", "structure_from": "PBE", "calculation": "the dielectric response", "values": {"static permittivity": 51.7}, "details": {"static permittivity": "a mean over directions, with 21.5 along a, 107 along b and 26.6 along c of the calculated Pnna cell"}, "minus_measured": {"static permittivity": 9.7}, "vCPU_hours": 0.99, "longest_run": "Our DFT code, PBE DFPT Γ-point phonons, permittivity and Born charges with their ground state (24 atoms, 24 k-points, 6×6×6 k-mesh for the field's response in a reduced basis): 3.7 min on 16 vCPUs (AMD EPYC)"}, {"method": "revPBE", "program": "our DFT code", "structure_from": "revPBE", "calculation": "the dielectric response", "values": {"static permittivity": 44.9}, "details": {"static permittivity": "a mean over directions, with 20.2 along a, 90.9 along b and 23.7 along c of the calculated Pnna cell"}, "minus_measured": {"static permittivity": 2.9}, "vCPU_hours": 0.59, "longest_run": "Our DFT code, revPBE DFPT Γ-point phonons with their ground state (24 atoms, 108 k-points): 71 s on 16 vCPUs (AMD EPYC)"}, {"method": "RPBE", "program": "our DFT code", "structure_from": "RPBE", "calculation": "the dielectric response", "values": {"static permittivity": 42.3}, "details": {"static permittivity": "a mean over directions, with 19.8 along a, 84.4 along b and 22.6 along c of the calculated Pnna cell"}, "minus_measured": {"static permittivity": 0.3}, "vCPU_hours": 0.7, "longest_run": "Our DFT code, RPBE DFPT Γ-point phonons with their ground state (24 atoms, 108 k-points): 2.0 min on 16 vCPUs (Intel Xeon)"}], "meta-GGAs": [{"method": "r²SCAN", "program": "VASP 6.6.1", "structure_from": "r²SCAN", "calculation": "the dielectric response", "notes": ["VASP calculated the response to a field from finite fields, and the vibrations at Γ from displacements in r²SCAN, for the crystal as our DFT code relaxed it."], "values": {"static permittivity": 66.3}, "details": {"static permittivity": "a mean over directions, with 22 along a, 149 along b and 27.9 along c of the calculated Pnna cell"}, "minus_measured": {"static permittivity": 24.3}}], "hybrid functionals": [{"method": "B3LYP", "program": "our DFT code", "structure_from": "B3LYP", "calculation": "the dielectric response", "notes": ["The force constants come from a coarser k-mesh than usual, and are corrected by the change that r²SCAN shows between the two.", "Those differ slightly, which adds to the error of any difference between the runs, and can by itself fail a check."], "caution": "Some of these results are doubtful; see the notes after them.", "values": {"static permittivity": 40.7}, "details": {"static permittivity": "a mean over directions, with 20 along a, 79.2 along b and 23 along c of the calculated Pnna cell"}, "minus_measured": {"static permittivity": -1.3}, "vCPU_hours": 14, "longest_run": "Our DFT code, B3LYP DFPT Γ-point phonons with their ground state (24 atoms, 18 k-points): 22 min on 32 vCPUs (Intel Xeon)", "notes_on_the_results": {"notes": ["The field's k-mesh was a little too coarse. So the response is corrected by two thirds of the change that r²SCAN shows from that mesh to a converged one, since HSE06's electronic permittivity changed by about that share in our tests."]}}, {"method": "HSE06", "program": "our DFT code", "structure_from": "HSE06", "calculation": "the dielectric response", "notes": ["The force constants come from a coarser k-mesh than usual, and are corrected by the change that r²SCAN shows between the two.", "Those differ slightly, which adds to the error of any difference between the runs, and can by itself fail a check."], "caution": "Some of these results are doubtful; see the notes after them.", "values": {"static permittivity": 49.2}, "details": {"static permittivity": "a mean over directions, with 20.8 along a, 101 along b and 25.7 along c of the calculated Pnna cell"}, "minus_measured": {"static permittivity": 7.2}, "vCPU_hours": 5.7, "longest_run": "Our DFT code, HSE06 DFPT permittivity and Born charges with their ground state (24 atoms, 8 k-points): 9.6 min on 16 vCPUs (AMD EPYC)", "notes_on_the_results": {"notes": ["The field's k-mesh was a little too coarse. So the response is corrected by two thirds of the change that r²SCAN shows from that mesh to a converged one, since HSE06's electronic permittivity changed by about that share in our tests."]}}, {"method": "PBE0", "program": "our DFT code", "structure_from": "PBE0", "calculation": "the dielectric response", "notes": ["The force constants come from a coarser k-mesh than usual, and are corrected by the change that r²SCAN shows between the two.", "Those differ slightly, which adds to the error of any difference between the runs, and can by itself fail a check."], "caution": "Some of these results are doubtful; see the notes after them.", "values": {"static permittivity": 49.2}, "details": {"static permittivity": "a mean over directions, with 20.7 along a, 101 along b and 25.6 along c of the calculated Pnna cell"}, "minus_measured": {"static permittivity": 7.2}, "vCPU_hours": 32, "longest_run": "Our DFT code, PBE0 DFPT Γ-point phonons with their ground state (24 atoms, 18 k-points): 54 min on 32 vCPUs (Intel Xeon)", "notes_on_the_results": {"notes": ["The field's k-mesh was a little too coarse. So the response is corrected by two thirds of the change that r²SCAN shows from that mesh to a converged one, since HSE06's electronic permittivity changed by about that share in our tests."]}}]}, "without_a_value": [{"methods": ["the dielectric response, on r²SCAN in our DFT code"], "why": "It ran, and gave no value of this that we count. Its report says: The static permittivity is too unsure to count as a result. A polar vibration, at 19 cm⁻¹, is too near zero to tell whether the crystal would distort, since for such a vibration a real frequency under 21 cm⁻¹ can't be told from an imaginary one."}, {"methods": ["the dielectric response, on HSE06+D3 in our DFT code"], "why": "It ran, and gave no value of this that we count. Its report says: The static permittivity is too unsure to count as a result. A polar vibration, at 13 cm⁻¹, is too near zero to tell whether the crystal would distort, since for such a vibration a real frequency under 21 cm⁻¹ can't be told from an imaginary one."}, {"methods": ["the dielectric response, on HSEsol in our DFT code"], "why": "It ran, and gave no value of this that we count. Its report says: The static permittivity is too unsure to count as a result. It rests on a polar vibration so soft, at 25 cm⁻¹, that a small error in the forces would change it by more than a fifth."}, {"methods": ["the dielectric response, on r²SCANh in our DFT code"], "why": "It ran, and gave no value of this that we count. Its report says: The static permittivity is too unsure to count as a result. It rests on a polar vibration so soft, at 22 cm⁻¹, that a small error in the forces would change it by more than a fifth."}, {"methods": ["the dielectric response, on r²SCAN0 in our DFT code"], "why": "It ran, and gave no value of this that we count. Its report says: The static permittivity is too unsure to count as a result. It rests on a polar vibration so soft, at 24 cm⁻¹, that a small error in the forces would change it by more than a fifth."}, {"methods": ["the dielectric response, on LDA in our DFT code"], "why": "It ran, and gave no value of this that we count. Its report says: The static permittivity is too unsure to count as a result. A polar vibration, at 15 cm⁻¹, is too near zero to tell whether the crystal would distort, since for such a vibration a real frequency under 21 cm⁻¹ can't be told from an imaginary one."}, {"methods": ["the dielectric response, on PBEsol in our DFT code"], "why": "It ran, and gave no value of this that we count. Its report says: The static permittivity is too unsure to count as a result. It rests on a polar vibration so soft, at 23 cm⁻¹, that a small error in the forces would change it by more than a fifth."}, {"methods": ["the dielectric response, on revPBE+D3 in our DFT code"], "why": "It ran, and gave no value of this that we count. Its report says: The static permittivity is too unsure to count as a result. A polar vibration, at 10i cm⁻¹, is too near zero to tell whether the crystal would distort, since for such a vibration a real frequency under 22 cm⁻¹ can't be told from an imaginary one."}, {"methods": ["the dielectric response, on r²SCAN+rVV10 in our DFT code"], "why": "It ran, and gave no value of this that we count. Its report says: The static permittivity is too unsure to count as a result. A polar vibration, at 14i cm⁻¹, is too near zero to tell whether the crystal would distort, since for such a vibration a real frequency under 22 cm⁻¹ can't be told from an imaginary one."}, {"methods": ["the dielectric response, on r²SCAN+D3 in our DFT code"], "why": "It ran, and gave no value of this that we count. Its report says: The static permittivity is too unsure to count as a result. A polar vibration, at 3i cm⁻¹, is too near zero to tell whether the crystal would distort, since for such a vibration a real frequency under 22 cm⁻¹ can't be told from an imaginary one."}, {"methods": ["the dielectric response, on r²SCAN+D4 in our DFT code"], "why": "It ran, and gave no value of this that we count. Its report says: The static permittivity is too unsure to count as a result. A polar vibration, at 9 cm⁻¹, is too near zero to tell whether the crystal would distort, since for such a vibration a real frequency under 22 cm⁻¹ can't be told from an imaginary one."}, {"methods": ["the dielectric response, on PBE+D3 in our DFT code"], "why": "It ran, and gave no value of this that we count. Its report says: The static permittivity is too unsure to count as a result. A polar vibration, at 18 cm⁻¹, is too near zero to tell whether the crystal would distort, since for such a vibration a real frequency under 20 cm⁻¹ can't be told from an imaginary one."}]}